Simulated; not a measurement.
{"formula": "ScPt", "space_group": "Pm-3m", "property": "formation and cohesive energy", "units": {"formation energy": "eV per atom", "cohesive energy": "eV per atom"}, "notes": ["A measured enthalpy of formation is usually for about 298 K, and from the elements in their standard states. It includes zero-point motion and the heat that the compound and its elements take up from 0 K, which a calculated formation energy leaves out.", "The measured volume is a single paper's, mostly at room temperature, and other papers' can differ from it by 1 or 2%.", "The starting structure is a measured one from the Crystallography Open Database, with 2 atoms in the primitive cell.", "A method without structure_from relaxed the crystal itself. Its time sums all of its runs on this crystal, with any search of magnetic orders. A method with structure_from starts from that ground state, whose runs its time leaves out, and so does one with relaxed_again_from, which then relaxes the crystal by its own method. Runs on elements and free atoms, which many crystals share, are mostly left out too. Machines differ, so like runs' times can differ severalfold. K-points are counted before symmetry."], "notes_on_several_methods": [{"methods": ["r²SCAN", "r²SCAN, corrected for spin–orbit coupling"], "note": "Its formation energy is from hcp Sc (space group P6_3/mmc, ferromagnetic in r²SCAN, unlike the real metal; the moments lower it by about 40 meV per atom) and fcc Pt (space group Fm-3m)."}], "measured": [{"quantity": "enthalpy of formation", "value": -1.086, "conditions": "give or take 0.056, by direct synthesis calorimetry, taken here to be of the form with space group Pm-3m", "source": "Selhaoui and Kleppa, Journal of Alloys and Compounds, 1993"}, {"quantity": "cohesive energy", "value": 5.97, "conditions": "as an enthalpy, which we made from the first enthalpy of formation above and the elements' measured enthalpies of atomisation at 298 K", "source": "for the elements, McBride et al., NASA Glenn Coefficients for Calculating Thermodynamic Properties of Individual Species, 2002; Li, A Compendium of Geochemistry, 2000, Table I-2, mostly from the NBS tables of 1982", "remark": "Vibrations, and the free atoms' spin–orbit coupling, usually put such a value below the cohesive energy that is calculated without them, most of all with light or with heavy elements."}], "calculated": {"learned potentials": [{"method": "MACE-MPA-0 (a learned potential that was trained on PBE), at its own relaxed structure and not DFT's", "program": "UPET 0.3.1; MACE 0.3.16; ASE 3.30", "values": {"formation energy": -1.232}, "minus_measured": {"formation energy": -0.146}, "vCPU_hours": 0.67, "longest_run": "The learned potentials MACE-MPA-0, PET-MAD, PET-OMat and PET-OMATPES, relaxation in each (36 atoms): 99 s on 4 vCPUs (AMD EPYC)", "time_is_shared_with": ["PET-MAD", "PET-OMATPES", "PET-OMat"]}, {"method": "PET-MAD (a learned potential that was trained on r²SCAN), at its own relaxed structure and not DFT's", "program": "UPET 0.3.1; MACE 0.3.16; ASE 3.30", "values": {"formation energy": -1.319}, "minus_measured": {"formation energy": -0.233}, "vCPU_hours": 0.67, "longest_run": "The learned potentials MACE-MPA-0, PET-MAD, PET-OMat and PET-OMATPES, relaxation in each (36 atoms): 99 s on 4 vCPUs (AMD EPYC)", "time_is_shared_with": ["PET-OMATPES", "PET-OMat", "MACE-MPA-0"]}, {"method": "PET-OMat (a learned potential that was trained on PBE), at its own relaxed structure and not DFT's", "program": "UPET 0.3.1; MACE 0.3.16; ASE 3.30", "values": {"formation energy": -1.212}, "minus_measured": {"formation energy": -0.126}, "vCPU_hours": 0.67, "longest_run": "The learned potentials MACE-MPA-0, PET-MAD, PET-OMat and PET-OMATPES, relaxation in each (36 atoms): 99 s on 4 vCPUs (AMD EPYC)", "time_is_shared_with": ["PET-MAD", "PET-OMATPES", "MACE-MPA-0"]}, {"method": "PET-OMATPES (a learned potential that was trained on r²SCAN), at its own relaxed structure and not DFT's", "program": "UPET 0.3.1; MACE 0.3.16; ASE 3.30", "values": {"formation energy": -1.315}, "minus_measured": {"formation energy": -0.229}, "vCPU_hours": 0.67, "longest_run": "The learned potentials MACE-MPA-0, PET-MAD, PET-OMat and PET-OMATPES, relaxation in each (36 atoms): 99 s on 4 vCPUs (AMD EPYC)", "time_is_shared_with": ["PET-MAD", "PET-OMat", "MACE-MPA-0"]}], "the local density approximation": [{"method": "LDA", "program": "our DFT code", "notes": ["Its PAW files were made for PBE, and in tests two programs' LDA formation energies typically differed by 0.01 eV per atom, and by 0.02 in oxides."], "values": {"formation energy": -1.24}, "minus_measured": {"formation energy": -0.154}, "volume_above_measured_percent": -3.5, "vCPU_hours": 0.039, "longest_run": "Our DFT code, LDA relaxation (2 atoms, 6,912 k-points, 4 steps): 8 s on 4 vCPUs (Intel Xeon)"}], "GGAs": [{"method": "AM05", "program": "VASP 6.6.1", "values": {"formation energy": -1.174}, "minus_measured": {"formation energy": -0.088}, "volume_above_measured_percent": -1.0}, {"method": "BLYP", "program": "our DFT code", "values": {"formation energy": -1.349}, "minus_measured": {"formation energy": -0.263}, "volume_above_measured_percent": 7.6, "vCPU_hours": 0.042, "longest_run": "Our DFT code, BLYP relaxation (2 atoms, 5,488 k-points, 4 steps): 8 s on 4 vCPUs (Intel Xeon)"}, {"method": "PBE", "program": "VASP 6.6.1", "values": {"formation energy": -1.221}, "minus_measured": {"formation energy": -0.135}, "volume_above_measured_percent": 3.3}, {"method": "PBE", "program": "our DFT code", "values": {"formation energy": -1.218}, "minus_measured": {"formation energy": -0.132}, "volume_above_measured_percent": 3.3, "vCPU_hours": 0.04, "longest_run": "Our DFT code, PBE relaxation (2 atoms, 5,488 k-points, 4 steps): 8 s on 4 vCPUs (Intel Xeon)"}, {"method": "PBEsol", "program": "our DFT code", "values": {"formation energy": -1.207}, "minus_measured": {"formation energy": -0.121}, "volume_above_measured_percent": -0.8, "vCPU_hours": 0.043, "longest_run": "Our DFT code, PBEsol relaxation (2 atoms, 6,912 k-points, 4 steps): 9 s on 4 vCPUs (Intel Xeon)"}, {"method": "PBEsol", "program": "VASP 6.6.1", "values": {"formation energy": -1.213}, "minus_measured": {"formation energy": -0.127}, "volume_above_measured_percent": -0.8}, {"method": "revPBE", "program": "our DFT code", "notes": ["Its formation energy is from hcp Sc (space group P6_3/mmc, ferromagnetic in revPBE, unlike the real metal) and fcc Pt (space group Fm-3m)."], "values": {"formation energy": -1.207}, "minus_measured": {"formation energy": -0.121}, "volume_above_measured_percent": 5.2, "vCPU_hours": 0.041, "longest_run": "Our DFT code, revPBE relaxation (2 atoms, 5,488 k-points, 4 steps): 8 s on 4 vCPUs (Intel Xeon)"}, {"method": "RPBE", "program": "our DFT code", "notes": ["Its formation energy is from hcp Sc (space group P6_3/mmc, ferromagnetic in RPBE, unlike the real metal) and fcc Pt (space group Fm-3m)."], "values": {"formation energy": -1.203}, "minus_measured": {"formation energy": -0.117}, "volume_above_measured_percent": 5.9, "vCPU_hours": 0.04, "longest_run": "Our DFT code, RPBE relaxation (2 atoms, 5,488 k-points, 4 steps): 8 s on 4 vCPUs (Intel Xeon)"}], "GGAs with dispersion forces": [{"method": "BEEF-vdW", "program": "VASP 6.6.1", "values": {"formation energy": -1.21}, "minus_measured": {"formation energy": -0.124}, "volume_above_measured_percent": 4.4, "notes_on_the_results": {"notes": ["Its formation energy is from hcp Sc (space group P6_3/mmc, ferromagnetic in BEEF-vdW, unlike the real metal) and fcc Pt (space group Fm-3m, ferromagnetic in BEEF-vdW, unlike the real metal)."]}}, {"method": "optB86b-vdW", "program": "VASP 6.6.1", "values": {"formation energy": -1.256}, "minus_measured": {"formation energy": -0.17}, "volume_above_measured_percent": 0.8}, {"method": "optB88-vdW", "program": "VASP 6.6.1", "values": {"formation energy": -1.309}, "minus_measured": {"formation energy": -0.223}, "volume_above_measured_percent": 2.4}, {"method": "PBE+D3", "program": "our DFT code", "values": {"formation energy": -1.235}, "minus_measured": {"formation energy": -0.149}, "volume_above_measured_percent": -0.7, "vCPU_hours": 0.042, "longest_run": "Our DFT code, PBE+D3 relaxation (2 atoms, 6,912 k-points, 4 steps): 9 s on 4 vCPUs (Intel Xeon)"}, {"method": "rev-vdW-DF2", "program": "VASP 6.6.1", "values": {"formation energy": -1.256}, "minus_measured": {"formation energy": -0.17}, "volume_above_measured_percent": 1.0}, {"method": "revPBE+D3", "program": "our DFT code", "values": {"formation energy": -1.237}, "minus_measured": {"formation energy": -0.151}, "volume_above_measured_percent": -2.5, "vCPU_hours": 0.041, "longest_run": "Our DFT code, revPBE+D3 relaxation (2 atoms, 2,916 k-points, 6 steps): 8 s on 4 vCPUs (Intel Xeon)"}, {"method": "rVV10", "program": "VASP 6.6.1", "values": {"formation energy": -1.231}, "minus_measured": {"formation energy": -0.145}, "volume_above_measured_percent": 5.1}, {"method": "vdW-DF-cx", "program": "VASP 6.6.1", "values": {"formation energy": -1.238}, "minus_measured": {"formation energy": -0.152}, "volume_above_measured_percent": -0.4}, {"method": "vdW-DF2", "program": "VASP 6.6.1", "values": {"formation energy": -1.329}, "minus_measured": {"formation energy": -0.243}, "volume_above_measured_percent": 10.5}, {"method": "vdW-DF3-opt2", "program": "VASP 6.6.1", "values": {"formation energy": -1.257}, "minus_measured": {"formation energy": -0.171}, "volume_above_measured_percent": 0.7}, {"method": "BEEF-vdW, with its ensemble's spread", "program": "VASP 6.6.1", "relaxed_again_from": "r²SCAN", "uncertainty_of_the_calculation": {"formation energy": 0.13}, "values": {"formation energy": -1.21}, "minus_measured": {"formation energy": -0.124}}], "meta-GGAs": [{"method": "LAK", "program": "VASP 6.6.1", "notes": ["Its formation energy is from hcp Sc (space group P6_3/mmc, ferromagnetic in LAK, unlike the real metal) and fcc Pt (space group Fm-3m, ferromagnetic in LAK, unlike the real metal)."], "values": {"formation energy": -1.286}, "minus_measured": {"formation energy": -0.2}, "volume_above_measured_percent": 4.7}, {"method": "MS2", "program": "VASP 6.6.1", "notes": ["Its formation energy is from hcp Sc (space group P6_3/mmc, ferromagnetic in MS2, unlike the real metal) and fcc Pt (space group Fm-3m)."], "values": {"formation energy": -1.195}, "minus_measured": {"formation energy": -0.109}, "volume_above_measured_percent": 0.5}, {"method": "revTPSS", "program": "VASP 6.6.1", "notes": ["In our tests this functional took one or more elements, which it isn't run on, to energies that seem too low by over 0.1 eV per atom. A compound could do the same."], "values": {"formation energy": -1.162}, "minus_measured": {"formation energy": -0.076}, "volume_above_measured_percent": 0.0}, {"method": "r²SCAN", "program": "our DFT code", "values": {"formation energy": -1.304, "cohesive energy": 6.16}, "minus_measured": {"formation energy": -0.218, "cohesive energy": 0.19}, "volume_above_measured_percent": 1.5, "vCPU_hours": 0.057, "longest_run": "Our DFT code, r²SCAN relaxation (2 atoms, 5,488 k-points, 4 steps): 10 s on 4 vCPUs (Intel Xeon)"}, {"method": "r²SCAN", "program": "VASP 6.6.1", "values": {"formation energy": -1.308, "cohesive energy": 6.15}, "minus_measured": {"formation energy": -0.222, "cohesive energy": 0.18}, "volume_above_measured_percent": 1.4}, {"method": "r²SCAN", "program": "ABINIT 10.8.3", "values": {"formation energy": -1.319}, "minus_measured": {"formation energy": -0.233}, "volume_above_measured_percent": 1.6}, {"method": "r²SCAN+D3", "program": "our DFT code", "notes": ["Its formation energy is from hcp Sc (space group P6_3/mmc, ferromagnetic in r²SCAN+D3, unlike the real metal; the moments lower it by about 40 meV per atom) and fcc Pt (space group Fm-3m)."], "values": {"formation energy": -1.315}, "minus_measured": {"formation energy": -0.229}, "volume_above_measured_percent": -0.2, "vCPU_hours": 0.049, "longest_run": "Our DFT code, r²SCAN+D3 relaxation (2 atoms, 6,912 k-points, 4 steps): 10 s on 4 vCPUs (Intel Xeon)"}, {"method": "r²SCAN+D4", "program": "our DFT code", "notes": ["Its formation energy is from hcp Sc (space group P6_3/mmc, ferromagnetic in r²SCAN+D4, unlike the real metal; the moments lower it by about 40 meV per atom) and fcc Pt (space group Fm-3m)."], "values": {"formation energy": -1.308}, "minus_measured": {"formation energy": -0.222}, "volume_above_measured_percent": 0.6, "vCPU_hours": 0.048, "longest_run": "Our DFT code, r²SCAN+D4 relaxation (2 atoms, 5,488 k-points, 3 steps): 10 s on 4 vCPUs (Intel Xeon)"}, {"method": "r²SCAN+rVV10", "program": "our DFT code", "notes": ["Its formation energy is from hcp Sc (space group P6_3/mmc, ferromagnetic in r²SCAN+rVV10, unlike the real metal; the moments lower it by about 40 meV per atom) and fcc Pt (space group Fm-3m)."], "values": {"formation energy": -1.287, "cohesive energy": 6.45}, "minus_measured": {"formation energy": -0.201, "cohesive energy": 0.48}, "volume_above_measured_percent": 0.4, "vCPU_hours": 0.058, "longest_run": "Our DFT code, r²SCAN+rVV10 relaxation (2 atoms, 6,912 k-points, 5 steps): 12 s on 4 vCPUs (Intel Xeon)"}, {"method": "SCAN", "program": "VASP 6.6.1", "notes": ["Its formation energy is from hcp Sc (space group P6_3/mmc, ferromagnetic in SCAN, unlike the real metal) and fcc Pt (space group Fm-3m, ferromagnetic in SCAN, unlike the real metal)."], "values": {"formation energy": -1.473}, "minus_measured": {"formation energy": -0.387}, "volume_above_measured_percent": -0.6}, {"method": "r²SCAN+rVV10, corrected for spin–orbit coupling", "program": "our DFT code", "structure_from": "r²SCAN+rVV10", "spin_orbit_shift_from": {"formation energy": "r²SCAN+rVV10+SOC in our DFT code", "cohesive energy": "r²SCAN+rVV10+SOC in our DFT code"}, "notes": ["Its formation energy is from hcp Sc (space group P6_3/mmc, ferromagnetic in r²SCAN+rVV10, unlike the real metal; the moments lower it by about 40 meV per atom) and fcc Pt (space group Fm-3m)."], "values": {"formation energy": -1.261, "cohesive energy": 6.15}, "minus_measured": {"formation energy": -0.175, "cohesive energy": 0.18}, "vCPU_hours": 0.011, "longest_run": "Our DFT code, r²SCAN+rVV10+SOC single point with density of states (2 atoms, 4,000 k-points): 10 s on 4 vCPUs (Intel Xeon)"}, {"method": "r²SCAN, corrected for spin–orbit coupling", "program": "our DFT code", "structure_from": "r²SCAN", "spin_orbit_shift_from": {"formation energy": "r²SCAN+SOC in our DFT code", "cohesive energy": "r²SCAN+SOC in our DFT code"}, "values": {"formation energy": -1.278, "cohesive energy": 5.86}, "minus_measured": {"formation energy": -0.192, "cohesive energy": -0.11}, "vCPU_hours": 0.011, "longest_run": "Our DFT code, r²SCAN+SOC single point with density of states (2 atoms, 4,000 k-points): 10 s on 4 vCPUs (Intel Xeon)"}], "hybrid functionals": [{"method": "B3LYP", "program": "our DFT code", "values": {"formation energy": -1.46}, "minus_measured": {"formation energy": -0.374}, "volume_above_measured_percent": 5.2, "vCPU_hours": 3.1, "longest_run": "Our DFT code, B3LYP single point (2 atoms, 1,372 k-points, spin-polarised): 5.1 min on 16 vCPUs (Intel Xeon)", "notes_on_the_results": {"notes": ["Its formation energy is from hcp Sc (space group P6_3/mmc, ferromagnetic in the lowest state that our search found in B3LYP, unlike the real metal) and fcc Pt (space group Fm-3m, ferromagnetic in the lowest state that our search found in B3LYP, unlike the real metal)."]}}, {"method": "HSE06", "program": "our DFT code", "notes": ["Its formation energy is from hcp Sc (space group P6_3/mmc, ferromagnetic in the lowest state that our search found in HSE06, unlike the real metal; the moments lower it by about 60 meV per atom) and fcc Pt (space group Fm-3m, ferromagnetic in the lowest state that our search found in HSE06, unlike the real metal; the moments lower it by about 40 meV per atom)."], "values": {"formation energy": -1.336}, "minus_measured": {"formation energy": -0.25}, "volume_above_measured_percent": 1.7, "vCPU_hours": 0.98, "longest_run": "Our DFT code, HSE06 single point (2 atoms, 1,372 k-points, spin-polarised): 71 s on 16 vCPUs (Intel Xeon)"}, {"method": "HSE06", "program": "VASP 6.6.1", "notes": ["Its formation energy is from hcp Sc (space group P6_3/mmc, ferromagnetic in the lowest state that our search found in HSE06, unlike the real metal; the moments lower it by about 60 meV per atom) and fcc Pt (space group Fm-3m, ferromagnetic in the lowest state that our search found in HSE06, unlike the real metal; the moments lower it by about 40 meV per atom)."], "values": {"formation energy": -1.343}, "minus_measured": {"formation energy": -0.257}, "volume_above_measured_percent": 1.1}, {"method": "HSE06+D3", "program": "our DFT code", "values": {"formation energy": -1.374}, "minus_measured": {"formation energy": -0.288}, "volume_above_measured_percent": -3.3, "vCPU_hours": 1.4, "longest_run": "Our DFT code, HSE06+D3 relaxation (2 atoms, 1,372 k-points, 5 steps): 3.0 min on 16 vCPUs (Intel Xeon)", "notes_on_the_results": {"notes": ["Its formation energy is from hcp Sc (space group P6_3/mmc, ferromagnetic in the lowest state that our search found in HSE06+D3, unlike the real metal; the moments lower it by about 60 meV per atom) and fcc Pt (space group Fm-3m, ferromagnetic in the lowest state that our search found in HSE06+D3, unlike the real metal; the moments lower it by about 40 meV per atom)."]}}, {"method": "HSEsol", "program": "our DFT code", "values": {"formation energy": -1.346}, "minus_measured": {"formation energy": -0.26}, "volume_above_measured_percent": -0.8, "vCPU_hours": 1.8, "longest_run": "Our DFT code, HSEsol relaxation (2 atoms, 1,372 k-points, 5 steps): 4.2 min on 16 vCPUs (Intel Xeon)", "notes_on_the_results": {"notes": ["Its formation energy is from hcp Sc (space group P6_3/mmc, ferromagnetic in the lowest state that our search found in HSEsol, unlike the real metal) and fcc Pt (space group Fm-3m, ferromagnetic in the lowest state that our search found in HSEsol, unlike the real metal)."]}}, {"method": "PBE0", "program": "our DFT code", "values": {"formation energy": -1.335}, "minus_measured": {"formation energy": -0.249}, "volume_above_measured_percent": 1.7, "vCPU_hours": 1.3, "longest_run": "Our DFT code, PBE0 single point (2 atoms, 1,372 k-points, spin-polarised): 88 s on 16 vCPUs (AMD EPYC)", "notes_on_the_results": {"notes": ["Its formation energy is from hcp Sc (space group P6_3/mmc, ferromagnetic in the lowest state that our search found in PBE0, unlike the real metal) and fcc Pt (space group Fm-3m, ferromagnetic in the lowest state that our search found in PBE0, unlike the real metal)."]}}, {"method": "r²SCANh", "program": "our DFT code", "values": {"formation energy": -1.352}, "minus_measured": {"formation energy": -0.266}, "volume_above_measured_percent": 1.2, "vCPU_hours": 0.98, "longest_run": "Our DFT code, r²SCANh single point (2 atoms, 1,372 k-points, spin-polarised): 79 s on 16 vCPUs (Intel Xeon)", "notes_on_the_results": {"notes": ["Its formation energy is from hcp Sc (space group P6_3/mmc, ferromagnetic in the lowest state that our search found in r²SCANh, unlike the real metal; the moments lower it by about 75 meV per atom) and fcc Pt (space group Fm-3m, ferromagnetic in the lowest state that our search found in r²SCANh, unlike the real metal)."]}}, {"method": "HSE06, corrected for spin–orbit coupling", "program": "our DFT code", "structure_from": "HSE06", "spin_orbit_shift_from": {"formation energy": "r²SCAN+SOC in our DFT code"}, "notes": ["Its formation energy is from hcp Sc (space group P6_3/mmc, ferromagnetic in the lowest state that our search found in HSE06, unlike the real metal; the moments lower it by about 60 meV per atom) and fcc Pt (space group Fm-3m, ferromagnetic in the lowest state that our search found in HSE06, unlike the real metal; the moments lower it by about 40 meV per atom)."], "values": {"formation energy": -1.31}, "minus_measured": {"formation energy": -0.224}, "vCPU_hours": 0.011, "longest_run": "Our DFT code, r²SCAN+SOC single point with density of states (2 atoms, 4,000 k-points): 10 s on 4 vCPUs (Intel Xeon)"}], "the RPA": [{"method": "RPA", "program": "VASP 6.6.1", "structure_from": "r²SCAN", "uncertainty_of_the_calculation": {"formation energy": 0.04, "cohesive energy": 0.19}, "notes": ["The RPA's orbitals, r²SCAN's and not PBEsol's, were chosen here partly because they matched measured energies and volumes slightly better, in tests that may have included this crystal."], "values": {"formation energy": -1.26, "cohesive energy": 6.02}, "minus_measured": {"formation energy": -0.17, "cohesive energy": 0.05}}]}, "without_a_value": [{"methods": ["r²SCAN-L in VASP"], "why": "Our set-up doesn't run it."}, {"methods": ["OFR2 in VASP"], "why": "Our set-up doesn't run it."}, {"methods": ["AFQMC on cohesion, on r²SCAN in our DFT code"], "why": "Our set-up doesn't run it: As it's set up here, AFQMC walks closed shells at one k-point, so it takes only an insulator without moments, and this crystal isn't one."}, {"methods": ["diffusion Monte Carlo on cohesion, on r²SCAN in our DFT code"], "why": "Our set-up doesn't run it: As it's set up here, diffusion Monte Carlo takes only an insulator without moments, and this crystal isn't one."}]}